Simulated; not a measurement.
{"formula": "SnS", "space_group": "Pnma", "property": "stiffness", "units": {"bulk modulus": "GPa", "isotropic shear modulus": "GPa"}, "notes": ["Crystals usually soften as they warm, so a modulus that is measured at room temperature tends to lie below the true one at 0 K.", "The starting structure is a measured one from the Crystallography Open Database, with 8 atoms in the primitive cell.", "A method without structure_from relaxed the crystal itself. Its time sums all of its runs on this crystal, with any search of magnetic orders. A method with structure_from starts from that ground state, whose runs its time leaves out, and so does one with relaxed_again_from, which then relaxes the crystal by its own method. Runs on elements and free atoms, which many crystals share, are mostly left out too. Machines differ, so like runs' times can differ severalfold. K-points are counted before symmetry."], "measured": [{"quantity": "bulk modulus", "value": 36.6, "conditions": "by x-ray diffraction under pressure, on a powder", "source": "Ehm et al., Journal of Physics: Condensed Matter, 2004"}, {"quantity": "isotropic shear modulus", "value": 23.1, "conditions": "at room temperature, from the speeds of sound, on a sintered polycrystal", "source": "Pathak et al., Journal of Materials Chemistry A, 2026"}, {"quantity": "isotropic Poisson's ratio", "value": 0.251, "conditions": "at room temperature, from the speeds of sound, on a sintered polycrystal", "source": "Pathak et al., Journal of Materials Chemistry A, 2026"}], "calculated": {"hybrid functionals": [{"method": "HSE06+D3", "program": "dft", "structure_from": "HSE06+D3", "calculation": "small strains in HSE06", "notes": ["The DFT code strained the relaxed crystal in HSE06+D3. Its stresses are corrected for a coarse k-mesh by runs of r²SCAN+rVV10."], "values": {"isotropic shear modulus": 28.7, "isotropic Poisson's ratio": 0.216}, "minus_measured": {"isotropic shear modulus": 5.6, "isotropic Poisson's ratio": -0.035}, "vCPU_hours": 7.7, "longest_run": "HSE06+D3 relaxation in a fixed cell for the elastic constants (8 atoms, 50 k-points, 6 steps): 5.9 min on 16 vCPUs (Intel Xeon)", "time_is_shared_with": ["HSE06+D3, Hill's mean", "HSE06+D3, Reuss's bound, as under hydrostatic pressure"]}, {"method": "HSE06+D3, Hill's mean", "program": "dft", "structure_from": "HSE06+D3", "calculation": "small strains in HSE06", "notes": ["The DFT code strained the relaxed crystal in HSE06+D3. Its stresses are corrected for a coarse k-mesh by runs of r²SCAN+rVV10."], "values": {"bulk modulus": 41.0}, "minus_measured": {"bulk modulus": 4.4}, "vCPU_hours": 7.7, "longest_run": "HSE06+D3 relaxation in a fixed cell for the elastic constants (8 atoms, 50 k-points, 6 steps): 5.9 min on 16 vCPUs (Intel Xeon)", "time_is_shared_with": ["HSE06+D3, Reuss's bound, as under hydrostatic pressure", "HSE06+D3"]}, {"method": "HSE06+D3, Reuss's bound, as under hydrostatic pressure", "program": "dft", "structure_from": "HSE06+D3", "calculation": "small strains in HSE06", "notes": ["The DFT code strained the relaxed crystal in HSE06+D3. Its stresses are corrected for a coarse k-mesh by runs of r²SCAN+rVV10."], "values": {"bulk modulus": 39.0}, "minus_measured": {"bulk modulus": 2.4}, "vCPU_hours": 7.7, "longest_run": "HSE06+D3 relaxation in a fixed cell for the elastic constants (8 atoms, 50 k-points, 6 steps): 5.9 min on 16 vCPUs (Intel Xeon)", "time_is_shared_with": ["HSE06+D3, Hill's mean", "HSE06+D3"]}, {"method": "HSEsol", "program": "dft", "structure_from": "HSEsol", "calculation": "small strains in a hybrid", "notes": ["The DFT code strained the relaxed crystal in HSEsol. Its stresses are corrected for a coarse k-mesh by runs of r²SCAN."], "values": {"isotropic shear modulus": 24.4, "isotropic Poisson's ratio": 0.224}, "minus_measured": {"isotropic shear modulus": 1.3, "isotropic Poisson's ratio": -0.027}, "vCPU_hours": 5.3, "longest_run": "HSEsol relaxation in a fixed cell for the elastic constants (8 atoms, 36 k-points, 6 steps): 7.2 min on 16 vCPUs (AMD EPYC)", "time_is_shared_with": ["HSEsol, Hill's mean", "HSEsol, Reuss's bound, as under hydrostatic pressure"]}, {"method": "HSEsol, Hill's mean", "program": "dft", "structure_from": "HSEsol", "calculation": "small strains in a hybrid", "notes": ["The DFT code strained the relaxed crystal in HSEsol. Its stresses are corrected for a coarse k-mesh by runs of r²SCAN."], "values": {"bulk modulus": 36.1}, "minus_measured": {"bulk modulus": -0.5}, "vCPU_hours": 5.3, "longest_run": "HSEsol relaxation in a fixed cell for the elastic constants (8 atoms, 36 k-points, 6 steps): 7.2 min on 16 vCPUs (AMD EPYC)", "time_is_shared_with": ["HSEsol, Reuss's bound, as under hydrostatic pressure", "HSEsol"]}, {"method": "HSEsol, Reuss's bound, as under hydrostatic pressure", "program": "dft", "structure_from": "HSEsol", "calculation": "small strains in a hybrid", "notes": ["The DFT code strained the relaxed crystal in HSEsol. Its stresses are corrected for a coarse k-mesh by runs of r²SCAN."], "values": {"bulk modulus": 33.9}, "minus_measured": {"bulk modulus": -2.7}, "vCPU_hours": 5.3, "longest_run": "HSEsol relaxation in a fixed cell for the elastic constants (8 atoms, 36 k-points, 6 steps): 7.2 min on 16 vCPUs (AMD EPYC)", "time_is_shared_with": ["HSEsol, Hill's mean", "HSEsol"]}, {"method": "PBE0", "program": "dft", "structure_from": "PBE0", "calculation": "small strains in a hybrid", "notes": ["The DFT code strained the relaxed crystal in PBE0. Its stresses are corrected for a coarse k-mesh by runs of r²SCAN."], "values": {"isotropic shear modulus": 18.9, "isotropic Poisson's ratio": 0.202}, "minus_measured": {"isotropic shear modulus": -4.2, "isotropic Poisson's ratio": -0.049}, "vCPU_hours": 6.6, "longest_run": "PBE0 relaxation in a fixed cell for the elastic constants (8 atoms, 36 k-points, 5 steps): 4.8 min on 16 vCPUs (Intel Xeon)", "time_is_shared_with": ["PBE0, Hill's mean", "PBE0, Reuss's bound, as under hydrostatic pressure"]}, {"method": "PBE0, Hill's mean", "program": "dft", "structure_from": "PBE0", "calculation": "small strains in a hybrid", "notes": ["The DFT code strained the relaxed crystal in PBE0. Its stresses are corrected for a coarse k-mesh by runs of r²SCAN."], "values": {"bulk modulus": 25.5}, "minus_measured": {"bulk modulus": -11.1}, "vCPU_hours": 6.6, "longest_run": "PBE0 relaxation in a fixed cell for the elastic constants (8 atoms, 36 k-points, 5 steps): 4.8 min on 16 vCPUs (Intel Xeon)", "time_is_shared_with": ["PBE0, Reuss's bound, as under hydrostatic pressure", "PBE0"]}, {"method": "PBE0, Reuss's bound, as under hydrostatic pressure", "program": "dft", "structure_from": "PBE0", "calculation": "small strains in a hybrid", "notes": ["The DFT code strained the relaxed crystal in PBE0. Its stresses are corrected for a coarse k-mesh by runs of r²SCAN."], "values": {"bulk modulus": 22.8}, "minus_measured": {"bulk modulus": -13.8}, "vCPU_hours": 6.6, "longest_run": "PBE0 relaxation in a fixed cell for the elastic constants (8 atoms, 36 k-points, 5 steps): 4.8 min on 16 vCPUs (Intel Xeon)", "time_is_shared_with": ["PBE0, Hill's mean", "PBE0"]}, {"method": "r²SCAN0", "program": "dft", "structure_from": "r²SCAN0", "calculation": "small strains in a hybrid", "notes": ["The DFT code strained the relaxed crystal in r²SCAN0. Its stresses are corrected for a coarse k-mesh by runs of r²SCAN."], "values": {"isotropic shear modulus": 18.6, "isotropic Poisson's ratio": 0.199}, "minus_measured": {"isotropic shear modulus": -4.5, "isotropic Poisson's ratio": -0.052}, "vCPU_hours": 3.6, "longest_run": "r²SCAN0 relaxation in a fixed cell for the elastic constants (8 atoms, 24 k-points, 3 steps): 2.4 min on 16 vCPUs (AMD EPYC)", "time_is_shared_with": ["r²SCAN0, Hill's mean", "r²SCAN0, Reuss's bound, as under hydrostatic pressure"]}, {"method": "r²SCAN0, Hill's mean", "program": "dft", "structure_from": "r²SCAN0", "calculation": "small strains in a hybrid", "notes": ["The DFT code strained the relaxed crystal in r²SCAN0. Its stresses are corrected for a coarse k-mesh by runs of r²SCAN."], "values": {"bulk modulus": 24.6}, "minus_measured": {"bulk modulus": -12.0}, "vCPU_hours": 3.6, "longest_run": "r²SCAN0 relaxation in a fixed cell for the elastic constants (8 atoms, 24 k-points, 3 steps): 2.4 min on 16 vCPUs (AMD EPYC)", "time_is_shared_with": ["r²SCAN0, Reuss's bound, as under hydrostatic pressure", "r²SCAN0"]}, {"method": "r²SCAN0, Reuss's bound, as under hydrostatic pressure", "program": "dft", "structure_from": "r²SCAN0", "calculation": "small strains in a hybrid", "notes": ["The DFT code strained the relaxed crystal in r²SCAN0. Its stresses are corrected for a coarse k-mesh by runs of r²SCAN."], "values": {"bulk modulus": 21.4}, "minus_measured": {"bulk modulus": -15.2}, "vCPU_hours": 3.6, "longest_run": "r²SCAN0 relaxation in a fixed cell for the elastic constants (8 atoms, 24 k-points, 3 steps): 2.4 min on 16 vCPUs (AMD EPYC)", "time_is_shared_with": ["r²SCAN0, Hill's mean", "r²SCAN0"]}, {"method": "r²SCANh", "program": "dft", "structure_from": "r²SCANh", "calculation": "small strains in a hybrid", "notes": ["The DFT code strained the relaxed crystal in r²SCANh. Its stresses are corrected for a coarse k-mesh by runs of r²SCAN."], "values": {"isotropic shear modulus": 18.3, "isotropic Poisson's ratio": 0.207}, "minus_measured": {"isotropic shear modulus": -4.8, "isotropic Poisson's ratio": -0.044}, "vCPU_hours": 3.6, "longest_run": "r²SCANh relaxation in a fixed cell for the elastic constants (8 atoms, 24 k-points, 5 steps): 2.2 min on 16 vCPUs (AMD EPYC)", "time_is_shared_with": ["r²SCANh, Hill's mean", "r²SCANh, Reuss's bound, as under hydrostatic pressure"]}, {"method": "r²SCANh, Hill's mean", "program": "dft", "structure_from": "r²SCANh", "calculation": "small strains in a hybrid", "notes": ["The DFT code strained the relaxed crystal in r²SCANh. Its stresses are corrected for a coarse k-mesh by runs of r²SCAN."], "values": {"bulk modulus": 25.1}, "minus_measured": {"bulk modulus": -11.5}, "vCPU_hours": 3.6, "longest_run": "r²SCANh relaxation in a fixed cell for the elastic constants (8 atoms, 24 k-points, 5 steps): 2.2 min on 16 vCPUs (AMD EPYC)", "time_is_shared_with": ["r²SCANh, Reuss's bound, as under hydrostatic pressure", "r²SCANh"]}, {"method": "r²SCANh, Reuss's bound, as under hydrostatic pressure", "program": "dft", "structure_from": "r²SCANh", "calculation": "small strains in a hybrid", "notes": ["The DFT code strained the relaxed crystal in r²SCANh. Its stresses are corrected for a coarse k-mesh by runs of r²SCAN."], "values": {"bulk modulus": 22.2}, "minus_measured": {"bulk modulus": -14.4}, "vCPU_hours": 3.6, "longest_run": "r²SCANh relaxation in a fixed cell for the elastic constants (8 atoms, 24 k-points, 5 steps): 2.2 min on 16 vCPUs (AMD EPYC)", "time_is_shared_with": ["r²SCANh, Hill's mean", "r²SCANh"]}]}, "without_a_value": [{"methods": ["small strains in a hybrid, on B3LYP"], "why": "It ran, and gave no value of this that we count. Its report says: There are no elastic constants in B3LYP. The strained cells are first relaxed in r²SCAN, from the hybrid's structure. There a strain of about 1% moves atoms by up to 0.31 Å, too far for the stresses to be taken as linear in it. So in that functional, and at that lattice, the crystal is very soft along that motion, or unstable."}]}